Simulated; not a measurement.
{"formula": "Nb3Au", "space_group": "Pm-3n", "property": "cell", "units": {"volume": "Å³ per atom", "a": "Å"}, "notes": ["The measured volume is a single paper's, mostly at room temperature, and other papers' can differ from it by 1 or 2%.", "A calculated cell leaves out zero-point and thermal expansion, unless its method names them.", "The starting structure is a measured one from the Crystallography Open Database, with 8 atoms in the primitive cell.", "Each ground state has the lowest of a few collinear magnetic orders, which needn't be the real crystal's.", "A method without structure_from relaxed the crystal itself. Its time sums all of its runs on this crystal, with any search of magnetic orders. A method with structure_from starts from that ground state, whose runs its time leaves out, and so does one with relaxed_again_from, which then relaxes the crystal by its own method. Runs on elements and free atoms, which many crystals share, are mostly left out too. Machines differ, so like runs' times can differ severalfold. K-points are counted before symmetry."], "measured": [{"quantity": "volume", "value": 17.66, "conditions": "at an unlisted temperature", "source": "Flükiger et al., Physics Letters A, 1969; COD 1510254"}, {"quantity": "a", "value": 5.208, "conditions": "at an unlisted temperature", "source": "Flükiger et al., Physics Letters A, 1969; COD 1510254"}], "calculated": {"the local density approximation": [{"method": "LDA", "program": "our DFT code", "values": {"volume": 16.96, "a": 5.139}, "minus_measured": {"volume": -0.7, "a": -0.069}, "volume_above_measured_percent": -3.9, "magnetic_order": "none", "vCPU_hours": 0.16, "longest_run": "Our DFT code, LDA single point (16 atoms, 128 k-points, spin-polarised, light settings): 38 s on 4 vCPUs (Intel Xeon)"}], "GGAs": [{"method": "AM05", "program": "VASP 6.6.1", "values": {"volume": 17.26, "a": 5.169}, "minus_measured": {"volume": -0.4, "a": -0.039}, "volume_above_measured_percent": -2.2, "magnetic_order": "none"}, {"method": "BLYP", "program": "our DFT code", "values": {"volume": 18.75, "a": 5.313}, "minus_measured": {"volume": 1.09, "a": 0.105}, "volume_above_measured_percent": 6.2, "magnetic_order": "none", "vCPU_hours": 0.19, "longest_run": "Our DFT code, BLYP single point (16 atoms, 128 k-points, spin-polarised, light settings): 32 s on 4 vCPUs (Intel Xeon)"}, {"method": "PBE", "program": "our DFT code", "values": {"volume": 17.94, "a": 5.236}, "minus_measured": {"volume": 0.28, "a": 0.028}, "volume_above_measured_percent": 1.6, "magnetic_order": "none", "vCPU_hours": 0.21, "longest_run": "Our DFT code, PBE single point (16 atoms, 128 k-points, spin-polarised, light settings): 43 s on 4 vCPUs (Intel Xeon)"}, {"method": "PBEsol", "program": "our DFT code", "values": {"volume": 17.32, "a": 5.175}, "minus_measured": {"volume": -0.34, "a": -0.033}, "volume_above_measured_percent": -1.9, "magnetic_order": "none", "vCPU_hours": 0.15, "longest_run": "Our DFT code, PBEsol single point (16 atoms, 128 k-points, spin-polarised, light settings): 18 s on 4 vCPUs (AMD EPYC)"}, {"method": "revPBE", "program": "our DFT code", "values": {"volume": 18.17, "a": 5.258}, "minus_measured": {"volume": 0.51, "a": 0.05}, "volume_above_measured_percent": 2.9, "magnetic_order": "none", "vCPU_hours": 0.23, "longest_run": "Our DFT code, revPBE single point (16 atoms, 128 k-points, spin-polarised, light settings): 38 s on 4 vCPUs (Intel Xeon)"}, {"method": "RPBE", "program": "our DFT code", "values": {"volume": 18.26, "a": 5.266}, "minus_measured": {"volume": 0.6, "a": 0.058}, "volume_above_measured_percent": 3.4, "magnetic_order": "none", "vCPU_hours": 0.24, "longest_run": "Our DFT code, RPBE single point (16 atoms, 128 k-points, spin-polarised, light settings): 36 s on 4 vCPUs (Intel Xeon)"}], "GGAs with dispersion forces": [{"method": "BEEF-vdW", "program": "VASP 6.6.1", "values": {"volume": 18.1, "a": 5.251}, "minus_measured": {"volume": 0.44, "a": 0.043}, "volume_above_measured_percent": 2.5, "magnetic_order": "none"}, {"method": "optB86b-vdW", "program": "VASP 6.6.1", "values": {"volume": 17.62, "a": 5.204}, "minus_measured": {"volume": -0.04, "a": -0.004}, "volume_above_measured_percent": -0.2, "magnetic_order": "none"}, {"method": "optB88-vdW", "program": "VASP 6.6.1", "values": {"volume": 17.91, "a": 5.233}, "minus_measured": {"volume": 0.25, "a": 0.025}, "volume_above_measured_percent": 1.5, "magnetic_order": "none"}, {"method": "PBE+D3", "program": "our DFT code", "values": {"volume": 17.31, "a": 5.174}, "minus_measured": {"volume": -0.35, "a": -0.034}, "volume_above_measured_percent": -2.0, "magnetic_order": "none", "vCPU_hours": 0.19, "longest_run": "Our DFT code, PBE+D3 single point (16 atoms, 128 k-points, spin-polarised, light settings): 30 s on 4 vCPUs (Intel Xeon)"}, {"method": "rev-vdW-DF2", "program": "VASP 6.6.1", "values": {"volume": 17.66, "a": 5.208}, "minus_measured": {"volume": 0.0, "a": 0.0}, "volume_above_measured_percent": 0.0, "magnetic_order": "none"}, {"method": "revPBE+D3", "program": "our DFT code", "values": {"volume": 16.97, "a": 5.14}, "minus_measured": {"volume": -0.69, "a": -0.068}, "volume_above_measured_percent": -3.9, "magnetic_order": "none", "vCPU_hours": 0.2, "longest_run": "Our DFT code, revPBE+D3 single point (16 atoms, 128 k-points, spin-polarised, light settings): 29 s on 4 vCPUs (Intel Xeon)"}, {"method": "rVV10", "program": "VASP 6.6.1", "values": {"volume": 18.38, "a": 5.279}, "minus_measured": {"volume": 0.72, "a": 0.071}, "volume_above_measured_percent": 4.1, "magnetic_order": "none"}, {"method": "vdW-DF-cx", "program": "VASP 6.6.1", "values": {"volume": 17.41, "a": 5.184}, "minus_measured": {"volume": -0.25, "a": -0.024}, "volume_above_measured_percent": -1.4, "magnetic_order": "none"}, {"method": "vdW-DF2", "program": "VASP 6.6.1", "values": {"volume": 19.25, "a": 5.36}, "minus_measured": {"volume": 1.59, "a": 0.152}, "volume_above_measured_percent": 9.0, "magnetic_order": "none"}, {"method": "vdW-DF3-opt2", "program": "VASP 6.6.1", "values": {"volume": 17.6, "a": 5.202}, "minus_measured": {"volume": -0.06, "a": -0.006}, "volume_above_measured_percent": -0.3, "magnetic_order": "none"}], "meta-GGAs": [{"method": "LAK", "program": "VASP 6.6.1", "values": {"volume": 18.49, "a": 5.288}, "minus_measured": {"volume": 0.83, "a": 0.08}, "volume_above_measured_percent": 4.7, "magnetic_order": "ferromagnetic, undecided"}, {"method": "MS2", "program": "VASP 6.6.1", "values": {"volume": 17.48, "a": 5.19}, "minus_measured": {"volume": -0.18, "a": -0.018}, "volume_above_measured_percent": -1.0, "magnetic_order": "none"}, {"method": "OFR2", "program": "VASP 6.6.1", "values": {"volume": 17.54, "a": 5.197}, "minus_measured": {"volume": -0.12, "a": -0.011}, "volume_above_measured_percent": -0.6, "magnetic_order": "none"}, {"method": "revTPSS", "program": "VASP 6.6.1", "values": {"volume": 17.46, "a": 5.189}, "minus_measured": {"volume": -0.2, "a": -0.019}, "volume_above_measured_percent": -1.1, "magnetic_order": "none"}, {"method": "r²SCAN", "program": "our DFT code", "values": {"volume": 17.76, "a": 5.218}, "minus_measured": {"volume": 0.1, "a": 0.01}, "volume_above_measured_percent": 0.6, "magnetic_order": "ferromagnetic, undecided", "vCPU_hours": 0.7, "longest_run": "Our DFT code, r²SCAN single point (16 atoms, 128 k-points, spin-polarised, light settings): 2.1 min on 4 vCPUs (Intel Xeon)"}, {"method": "r²SCAN", "program": "VASP 6.6.1", "values": {"volume": 17.75, "a": 5.217}, "minus_measured": {"volume": 0.09, "a": 0.009}, "volume_above_measured_percent": 0.5, "magnetic_order": "ferromagnetic, undecided"}, {"method": "r²SCAN+D3", "program": "our DFT code", "values": {"volume": 17.48, "a": 5.19}, "minus_measured": {"volume": -0.18, "a": -0.018}, "volume_above_measured_percent": -1.0, "magnetic_order": "ferromagnetic, undecided", "vCPU_hours": 0.29, "longest_run": "Our DFT code, r²SCAN+D3 single point (16 atoms, 128 k-points, spin-polarised, light settings): 61 s on 4 vCPUs (Intel Xeon)"}, {"method": "r²SCAN+D4", "program": "our DFT code", "values": {"volume": 17.66, "a": 5.208}, "minus_measured": {"volume": 0.0, "a": 0.0}, "volume_above_measured_percent": 0.0, "magnetic_order": "ferromagnetic, undecided", "vCPU_hours": 0.34, "longest_run": "Our DFT code, r²SCAN+D4 single point (16 atoms, 128 k-points, spin-polarised, light settings): 47 s on 4 vCPUs (Intel Xeon)"}, {"method": "r²SCAN+rVV10", "program": "our DFT code", "values": {"volume": 17.6, "a": 5.203}, "minus_measured": {"volume": -0.06, "a": -0.005}, "volume_above_measured_percent": -0.3, "magnetic_order": "ferromagnetic, undecided", "vCPU_hours": 0.47, "longest_run": "Our DFT code, r²SCAN+rVV10 single point (8 atoms, 256 k-points, spin-polarised, light settings): 30 s on 4 vCPUs (Intel Xeon)"}, {"method": "SCAN", "program": "VASP 6.6.1", "values": {"volume": 17.51, "a": 5.193}, "minus_measured": {"volume": -0.15, "a": -0.015}, "volume_above_measured_percent": -0.8, "magnetic_order": "ferromagnetic, undecided"}], "hybrid functionals": [{"method": "B3LYP", "program": "our DFT code", "values": {"volume": 18.31, "a": 5.271}, "minus_measured": {"volume": 0.65, "a": 0.063}, "volume_above_measured_percent": 3.7, "magnetic_order": "ferromagnetic", "vCPU_hours": 4.1, "longest_run": "Our DFT code, B3LYP single point (8 atoms, 5×5×5 k-mesh, spin-polarised): 5.5 min on 16 vCPUs (AMD EPYC)"}, {"method": "HSE06", "program": "our DFT code", "values": {"volume": 17.65, "a": 5.207}, "minus_measured": {"volume": -0.01, "a": -0.001}, "volume_above_measured_percent": -0.1, "magnetic_order": "ferromagnetic", "vCPU_hours": 2.2, "longest_run": "Our DFT code, HSE06 relaxation (8 atoms, 5×5×5 k-mesh, spin-polarised, 4 steps): 3.5 min on 16 vCPUs (Intel Xeon)"}, {"method": "HSE06+D3", "program": "our DFT code", "values": {"volume": 16.83, "a": 5.126}, "minus_measured": {"volume": -0.83, "a": -0.082}, "volume_above_measured_percent": -4.7, "magnetic_order": "ferromagnetic", "vCPU_hours": 2.9, "longest_run": "Our DFT code, HSE06+D3 relaxation (8 atoms, 5×5×5 k-mesh, spin-polarised, 5 steps): 5.5 min on 16 vCPUs (AMD EPYC)"}, {"method": "HSEsol", "program": "our DFT code", "values": {"volume": 17.26, "a": 5.169}, "minus_measured": {"volume": -0.4, "a": -0.039}, "volume_above_measured_percent": -2.2, "magnetic_order": "ferromagnetic", "vCPU_hours": 3.1, "longest_run": "Our DFT code, HSEsol relaxation (8 atoms, 5×5×5 k-mesh, spin-polarised, 5 steps): 4.9 min on 16 vCPUs (Intel Xeon)"}, {"method": "PBE0", "program": "our DFT code", "values": {"volume": 17.64, "a": 5.207}, "minus_measured": {"volume": -0.02, "a": -0.001}, "volume_above_measured_percent": -0.1, "magnetic_order": "ferromagnetic", "vCPU_hours": 3.8, "longest_run": "Our DFT code, PBE0 relaxation (8 atoms, 5×5×5 k-mesh, spin-polarised, 4 steps): 7.8 min on 16 vCPUs (Intel Xeon)"}, {"method": "r²SCAN0", "program": "our DFT code", "values": {"volume": 17.59, "a": 5.202}, "minus_measured": {"volume": -0.07, "a": -0.006}, "volume_above_measured_percent": -0.4, "magnetic_order": "ferromagnetic", "vCPU_hours": 3.0, "longest_run": "Our DFT code, r²SCAN0 relaxation (8 atoms, 5×5×5 k-mesh, spin-polarised, 5 steps): 5.2 min on 16 vCPUs (Intel Xeon)"}, {"method": "r²SCANh", "program": "our DFT code", "values": {"volume": 17.72, "a": 5.214}, "minus_measured": {"volume": 0.06, "a": 0.006}, "volume_above_measured_percent": 0.4, "magnetic_order": "ferromagnetic", "vCPU_hours": 1.9, "longest_run": "Our DFT code, r²SCANh relaxation (8 atoms, 5×5×5 k-mesh, spin-polarised, 4 steps): 3.7 min on 16 vCPUs (Intel Xeon)"}]}}